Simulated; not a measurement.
{"formula": "NaBa4Sb3O12", "space_group": "Im-3m", "property": "cell", "units": {"volume": "Å³ per atom", "a": "Å"}, "notes": ["The measured volume is a single paper's, mostly at room temperature, and other papers' can differ from it by 1 or 2%.", "A calculated cell leaves out zero-point and thermal expansion, unless its method names them.", "The starting structure is a measured one from the Crystallography Open Database, with 20 atoms in the primitive cell.", "A method without structure_from relaxed the crystal itself. Its time sums all of its runs on this crystal, with any search of magnetic orders. A method with structure_from starts from that ground state, whose runs its time leaves out, and so does one with relaxed_again_from, which then relaxes the crystal by its own method. Runs on elements and free atoms, which many crystals share, are mostly left out too. Machines differ, so like runs' times can differ severalfold. K-points are counted before symmetry."], "measured": [{"quantity": "volume", "value": 14.19, "conditions": "at 298 K", "source": "Reis and Jacobson, Acta Crystallographica C, 1993; COD 2001366"}, {"quantity": "a", "value": 8.279, "conditions": "at 298 K", "source": "Reis and Jacobson, Acta Crystallographica C, 1993; COD 2001366"}], "calculated": {"the local density approximation": [{"method": "LDA", "program": "dft", "values": {"volume": 13.72, "a": 8.186}, "minus_measured": {"volume": -0.47, "a": -0.093}, "volume_above_measured_percent": -3.3, "vCPU_hours": 0.073, "longest_run": "LDA relaxation (20 atoms, 32 k-points, 5 steps): 29 s on 4 vCPUs (Intel Xeon)"}], "GGAs": [{"method": "BLYP", "program": "dft", "values": {"volume": 15.39, "a": 8.506}, "minus_measured": {"volume": 1.2, "a": 0.227}, "volume_above_measured_percent": 8.5, "vCPU_hours": 0.097, "longest_run": "BLYP relaxation (20 atoms, 32 k-points, 7 steps): 45 s on 4 vCPUs (Intel Xeon)"}, {"method": "PBE", "program": "dft", "values": {"volume": 14.81, "a": 8.398}, "minus_measured": {"volume": 0.62, "a": 0.119}, "volume_above_measured_percent": 4.4, "vCPU_hours": 0.098, "longest_run": "PBE relaxation (20 atoms, 32 k-points, 6 steps): 34 s on 4 vCPUs (Intel Xeon)"}, {"method": "PBEsol", "program": "dft", "values": {"volume": 14.18, "a": 8.278}, "minus_measured": {"volume": -0.01, "a": -0.001}, "volume_above_measured_percent": 0.0, "vCPU_hours": 0.069, "longest_run": "PBEsol single point (20 atoms, 32 k-points, spin-polarised): 19 s on 4 vCPUs (Intel Xeon)"}, {"method": "revPBE", "program": "dft", "values": {"volume": 15.19, "a": 8.47}, "minus_measured": {"volume": 1.0, "a": 0.191}, "volume_above_measured_percent": 7.1, "vCPU_hours": 0.058, "longest_run": "revPBE relaxation (20 atoms, 32 k-points, 5 steps): 20 s on 4 vCPUs (AMD EPYC)"}, {"method": "RPBE", "program": "dft", "values": {"volume": 15.33, "a": 8.495}, "minus_measured": {"volume": 1.14, "a": 0.216}, "volume_above_measured_percent": 8.0, "vCPU_hours": 0.094, "longest_run": "RPBE relaxation (20 atoms, 32 k-points, 5 steps): 33 s on 4 vCPUs (Intel Xeon)"}], "GGAs with dispersion forces": [{"method": "PBE+D3", "program": "dft", "values": {"volume": 14.44, "a": 8.329}, "minus_measured": {"volume": 0.25, "a": 0.05}, "volume_above_measured_percent": 1.8, "vCPU_hours": 0.074, "longest_run": "PBE+D3 single point (20 atoms, 32 k-points, spin-polarised): 21 s on 4 vCPUs (Intel Xeon)"}, {"method": "revPBE+D3", "program": "dft", "values": {"volume": 14.49, "a": 8.339}, "minus_measured": {"volume": 0.3, "a": 0.06}, "volume_above_measured_percent": 2.2, "vCPU_hours": 0.082, "longest_run": "revPBE+D3 relaxation (20 atoms, 32 k-points, 5 steps): 34 s on 4 vCPUs (Intel Xeon)"}], "meta-GGAs": [{"method": "r²SCAN", "program": "dft", "values": {"volume": 14.3, "a": 8.3}, "minus_measured": {"volume": 0.11, "a": 0.021}, "volume_above_measured_percent": 0.8, "vCPU_hours": 0.12, "longest_run": "r²SCAN relaxation (20 atoms, 32 k-points, 4 steps): 35 s on 4 vCPUs (Intel Xeon)"}, {"method": "r²SCAN+D3", "program": "dft", "values": {"volume": 14.13, "a": 8.269}, "minus_measured": {"volume": -0.06, "a": -0.01}, "volume_above_measured_percent": -0.4, "vCPU_hours": 0.1, "longest_run": "r²SCAN+D3 relaxation (20 atoms, 32 k-points, 4 steps): 32 s on 4 vCPUs (Intel Xeon)"}, {"method": "r²SCAN+D4", "program": "dft", "values": {"volume": 14.18, "a": 8.278}, "minus_measured": {"volume": -0.01, "a": -0.001}, "volume_above_measured_percent": 0.0, "vCPU_hours": 0.083, "longest_run": "r²SCAN+D4 single point with band energies (20 atoms, 32 k-points, bands at 19 k-points): 18 s on 4 vCPUs (Intel Xeon)"}, {"method": "r²SCAN+rVV10", "program": "dft", "values": {"volume": 14.13, "a": 8.267}, "minus_measured": {"volume": -0.06, "a": -0.012}, "volume_above_measured_percent": -0.4, "vCPU_hours": 0.14, "longest_run": "r²SCAN+rVV10 single point (20 atoms, 32 k-points, spin-polarised): 29 s on 4 vCPUs (AMD EPYC)"}], "hybrid functionals": [{"method": "B3LYP", "program": "dft", "values": {"volume": 14.74, "a": 8.386}, "minus_measured": {"volume": 0.55, "a": 0.107}, "volume_above_measured_percent": 3.9, "vCPU_hours": 0.98, "longest_run": "B3LYP relaxation (20 atoms, 3×3×3 k-mesh, 5 steps): 2.5 min on 16 vCPUs (Intel Xeon)"}, {"method": "HSE06", "program": "dft", "values": {"volume": 14.23, "a": 8.288}, "minus_measured": {"volume": 0.04, "a": 0.009}, "volume_above_measured_percent": 0.3, "vCPU_hours": 1.0, "longest_run": "HSE06 relaxation (20 atoms, 3×3×3 k-mesh, 4 steps): 89 s on 16 vCPUs (Intel Xeon)"}, {"method": "HSE06+D3", "program": "dft", "values": {"volume": 13.77, "a": 8.198}, "minus_measured": {"volume": -0.42, "a": -0.081}, "volume_above_measured_percent": -2.9, "vCPU_hours": 0.95, "longest_run": "HSE06+D3 relaxation (20 atoms, 3×3×3 k-mesh, 4 steps): 2.0 min on 16 vCPUs (Intel Xeon)"}, {"method": "HSEsol", "program": "dft", "values": {"volume": 13.83, "a": 8.208}, "minus_measured": {"volume": -0.36, "a": -0.071}, "volume_above_measured_percent": -2.5, "vCPU_hours": 0.65, "longest_run": "HSEsol relaxation (20 atoms, 3×3×3 k-mesh, 5 steps): 94 s on 16 vCPUs (Intel Xeon)"}, {"method": "PBE0", "program": "dft", "values": {"volume": 14.22, "a": 8.285}, "minus_measured": {"volume": 0.03, "a": 0.006}, "volume_above_measured_percent": 0.2, "vCPU_hours": 0.6, "longest_run": "PBE0 relaxation (20 atoms, 3×3×3 k-mesh, 4 steps): 88 s on 16 vCPUs (Intel Xeon)"}, {"method": "r²SCAN0", "program": "dft", "values": {"volume": 13.97, "a": 8.237}, "minus_measured": {"volume": -0.22, "a": -0.042}, "volume_above_measured_percent": -1.5, "vCPU_hours": 1.3, "longest_run": "r²SCAN0 relaxation (20 atoms, 3×3×3 k-mesh, 5 steps): 3.5 min on 16 vCPUs (Intel Xeon)"}, {"method": "r²SCANh", "program": "dft", "values": {"volume": 14.16, "a": 8.273}, "minus_measured": {"volume": -0.03, "a": -0.006}, "volume_above_measured_percent": -0.2, "vCPU_hours": 1.0, "longest_run": "r²SCANh relaxation (20 atoms, 3×3×3 k-mesh, 4 steps): 2.5 min on 16 vCPUs (Intel Xeon)"}]}}